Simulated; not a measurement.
{"formula": "YN", "space_group": "Fm-3m", "property": "cell", "units": {"volume": "Å³ per atom", "a": "Å"}, "notes": ["The measured volume is a single paper's, mostly at room temperature, and other papers' can differ from it by 1 or 2%.", "A calculated cell leaves out zero-point and thermal expansion, unless its method names them.", "The starting structure is a measured one from the Crystallography Open Database, with 2 atoms in the primitive cell.", "A method without structure_from relaxed the crystal itself. Its time sums all of its runs on this crystal, with any search of magnetic orders. A method with structure_from starts from that ground state, whose runs its time leaves out, and so does one with relaxed_again_from, which then relaxes the crystal by its own method. Runs on elements and free atoms, which many crystals share, are mostly left out too. Machines differ, so like runs' times can differ severalfold. K-points are counted before symmetry."], "measured": [{"quantity": "volume", "value": 14.65, "conditions": "at an unlisted temperature", "source": "High Temperatures-High Pressures 22, 453, 1990; COD 1538753"}, {"quantity": "a", "value": 4.894, "conditions": "at an unlisted temperature", "source": "High Temperatures-High Pressures 22, 453, 1990; COD 1538753"}], "calculated": {"learned potentials": [{"method": "MACE-MPA-0 (a learned potential that was trained on PBE), at its own relaxed structure and not DFT's", "program": "UPET 0.3.1; MACE 0.3.16; ASE 3.30", "calculation": "a look by learned potentials", "values": {"volume": 14.84}, "minus_measured": {"volume": 0.19}, "vCPU_hours": 0.13, "longest_run": "The learned potentials MACE-MPA-0, PET-MAD, PET-OMat and PET-OMATPES, relaxation in each (11 atoms): 23 s on 4 vCPUs (AMD EPYC)", "time_is_shared_with": ["PET-MAD", "PET-OMATPES", "PET-OMat"]}, {"method": "PET-MAD (a learned potential that was trained on r²SCAN), at its own relaxed structure and not DFT's", "program": "UPET 0.3.1; MACE 0.3.16; ASE 3.30", "calculation": "a look by learned potentials", "values": {"volume": 14.77}, "minus_measured": {"volume": 0.12}, "vCPU_hours": 0.13, "longest_run": "The learned potentials MACE-MPA-0, PET-MAD, PET-OMat and PET-OMATPES, relaxation in each (11 atoms): 23 s on 4 vCPUs (AMD EPYC)", "time_is_shared_with": ["PET-OMATPES", "PET-OMat", "MACE-MPA-0"]}, {"method": "PET-OMat (a learned potential that was trained on PBE), at its own relaxed structure and not DFT's", "program": "UPET 0.3.1; MACE 0.3.16; ASE 3.30", "calculation": "a look by learned potentials", "values": {"volume": 14.74}, "minus_measured": {"volume": 0.09}, "vCPU_hours": 0.13, "longest_run": "The learned potentials MACE-MPA-0, PET-MAD, PET-OMat and PET-OMATPES, relaxation in each (11 atoms): 23 s on 4 vCPUs (AMD EPYC)", "time_is_shared_with": ["PET-MAD", "PET-OMATPES", "MACE-MPA-0"]}, {"method": "PET-OMATPES (a learned potential that was trained on r²SCAN), at its own relaxed structure and not DFT's", "program": "UPET 0.3.1; MACE 0.3.16; ASE 3.30", "calculation": "a look by learned potentials", "values": {"volume": 14.67}, "minus_measured": {"volume": 0.02}, "vCPU_hours": 0.13, "longest_run": "The learned potentials MACE-MPA-0, PET-MAD, PET-OMat and PET-OMATPES, relaxation in each (11 atoms): 23 s on 4 vCPUs (AMD EPYC)", "time_is_shared_with": ["PET-MAD", "PET-OMat", "MACE-MPA-0"]}], "the local density approximation": [{"method": "LDA", "program": "our DFT code", "values": {"volume": 14.0, "a": 4.82}, "minus_measured": {"volume": -0.65, "a": -0.074}, "volume_above_measured_percent": -4.5, "vCPU_hours": 0.023, "longest_run": "Our DFT code, LDA relaxation (2 atoms, 20×20×20 k-mesh, 4 steps): 6 s on 4 vCPUs (AMD EPYC)"}], "GGAs": [{"method": "BLYP", "program": "our DFT code", "values": {"volume": 15.21, "a": 4.955}, "minus_measured": {"volume": 0.56, "a": 0.061}, "volume_above_measured_percent": 3.8, "vCPU_hours": 0.0078, "longest_run": "Our DFT code, BLYP relaxation (2 atoms, 9×9×9 k-mesh, 5 steps): 2 s on 4 vCPUs (AMD EPYC)"}, {"method": "PBE", "program": "VASP 6.6.1", "values": {"volume": 14.77, "a": 4.907}, "minus_measured": {"volume": 0.12, "a": 0.013}, "volume_above_measured_percent": 0.8}, {"method": "PBE", "program": "our DFT code", "values": {"volume": 14.76, "a": 4.906}, "minus_measured": {"volume": 0.11, "a": 0.012}, "volume_above_measured_percent": 0.8, "vCPU_hours": 0.01, "longest_run": "Our DFT code, PBE relaxation (2 atoms, 9×9×9 k-mesh, 4 steps): 2 s on 4 vCPUs (AMD EPYC)"}, {"method": "PBEsol", "program": "our DFT code", "values": {"volume": 14.32, "a": 4.856}, "minus_measured": {"volume": -0.33, "a": -0.038}, "volume_above_measured_percent": -2.3, "vCPU_hours": 0.017, "longest_run": "Our DFT code, PBEsol relaxation (2 atoms, 19×19×19 k-mesh, 4 steps): 4 s on 4 vCPUs (AMD EPYC)"}, {"method": "PBEsol", "program": "VASP 6.6.1", "values": {"volume": 14.33, "a": 4.858}, "minus_measured": {"volume": -0.32, "a": -0.036}, "volume_above_measured_percent": -2.2}, {"method": "revPBE", "program": "our DFT code", "values": {"volume": 14.98, "a": 4.931}, "minus_measured": {"volume": 0.33, "a": 0.037}, "volume_above_measured_percent": 2.3, "vCPU_hours": 0.01, "longest_run": "Our DFT code, revPBE relaxation (2 atoms, 9×9×9 k-mesh, 5 steps): 2 s on 4 vCPUs (AMD EPYC)"}, {"method": "RPBE", "program": "our DFT code", "values": {"volume": 15.07, "a": 4.94}, "minus_measured": {"volume": 0.42, "a": 0.046}, "volume_above_measured_percent": 2.8, "vCPU_hours": 0.01, "longest_run": "Our DFT code, RPBE relaxation (2 atoms, 9×9×9 k-mesh, 5 steps): 2 s on 4 vCPUs (AMD EPYC)"}], "GGAs with dispersion forces": [{"method": "BEEF-vdW", "program": "VASP 6.6.1", "values": {"volume": 14.82, "a": 4.913}, "minus_measured": {"volume": 0.17, "a": 0.019}, "volume_above_measured_percent": 1.2}, {"method": "optB86b-vdW", "program": "VASP 6.6.1", "values": {"volume": 14.54, "a": 4.881}, "minus_measured": {"volume": -0.11, "a": -0.013}, "volume_above_measured_percent": -0.8}, {"method": "PBE+D3", "program": "our DFT code", "values": {"volume": 14.43, "a": 4.869}, "minus_measured": {"volume": -0.22, "a": -0.025}, "volume_above_measured_percent": -1.5, "vCPU_hours": 0.011, "longest_run": "Our DFT code, PBE+D3 relaxation (2 atoms, 9×9×9 k-mesh, 5 steps): 2 s on 4 vCPUs (AMD EPYC)"}, {"method": "rev-vdW-DF2", "program": "VASP 6.6.1", "values": {"volume": 14.56, "a": 4.884}, "minus_measured": {"volume": -0.09, "a": -0.01}, "volume_above_measured_percent": -0.6}, {"method": "revPBE+D3", "program": "our DFT code", "values": {"volume": 14.35, "a": 4.86}, "minus_measured": {"volume": -0.3, "a": -0.034}, "volume_above_measured_percent": -2.0, "vCPU_hours": 0.011, "longest_run": "Our DFT code, revPBE+D3 relaxation (2 atoms, 9×9×9 k-mesh, 5 steps): 2 s on 4 vCPUs (AMD EPYC)"}, {"method": "vdW-DF-cx", "program": "VASP 6.6.1", "values": {"volume": 14.42, "a": 4.868}, "minus_measured": {"volume": -0.23, "a": -0.026}, "volume_above_measured_percent": -1.6}, {"method": "vdW-DF2", "program": "VASP 6.6.1", "values": {"volume": 15.47, "a": 4.983}, "minus_measured": {"volume": 0.82, "a": 0.089}, "volume_above_measured_percent": 5.6}, {"method": "vdW-DF3-opt2", "program": "VASP 6.6.1", "values": {"volume": 14.51, "a": 4.878}, "minus_measured": {"volume": -0.14, "a": -0.016}, "volume_above_measured_percent": -1.0}], "meta-GGAs": [{"method": "LAK", "program": "VASP 6.6.1", "values": {"volume": 15.02, "a": 4.935}, "minus_measured": {"volume": 0.37, "a": 0.041}, "volume_above_measured_percent": 2.5}, {"method": "MS2", "program": "VASP 6.6.1", "values": {"volume": 14.57, "a": 4.885}, "minus_measured": {"volume": -0.08, "a": -0.009}, "volume_above_measured_percent": -0.5}, {"method": "revTPSS", "program": "VASP 6.6.1", "values": {"volume": 14.68, "a": 4.897}, "minus_measured": {"volume": 0.03, "a": 0.003}, "volume_above_measured_percent": 0.2}, {"method": "r²SCAN", "program": "our DFT code", "values": {"volume": 14.67, "a": 4.896}, "minus_measured": {"volume": 0.02, "a": 0.002}, "volume_above_measured_percent": 0.1, "vCPU_hours": 0.012, "longest_run": "Our DFT code, r²SCAN relaxation (2 atoms, 9×9×9 k-mesh, 4 steps): 4 s on 4 vCPUs (AMD EPYC)"}, {"method": "r²SCAN", "program": "VASP 6.6.1", "values": {"volume": 14.68, "a": 4.897}, "minus_measured": {"volume": 0.03, "a": 0.003}, "volume_above_measured_percent": 0.2}, {"method": "r²SCAN", "program": "ABINIT 10.8.3", "values": {"volume": 14.66, "a": 4.894}, "minus_measured": {"volume": 0.01, "a": 0.0}, "volume_above_measured_percent": 0.0}, {"method": "r²SCAN+D3", "program": "our DFT code", "values": {"volume": 14.52, "a": 4.879}, "minus_measured": {"volume": -0.13, "a": -0.015}, "volume_above_measured_percent": -0.9, "vCPU_hours": 0.013, "longest_run": "Our DFT code, r²SCAN+D3 relaxation (2 atoms, 9×9×9 k-mesh, 5 steps): 3 s on 4 vCPUs (AMD EPYC)"}, {"method": "r²SCAN+D4", "program": "our DFT code", "values": {"volume": 14.56, "a": 4.883}, "minus_measured": {"volume": -0.09, "a": -0.011}, "volume_above_measured_percent": -0.6, "vCPU_hours": 0.012, "longest_run": "Our DFT code, r²SCAN+D4 relaxation (2 atoms, 9×9×9 k-mesh, 5 steps): 3 s on 4 vCPUs (AMD EPYC)"}, {"method": "r²SCAN+rVV10", "program": "our DFT code", "values": {"volume": 14.57, "a": 4.885}, "minus_measured": {"volume": -0.08, "a": -0.009}, "volume_above_measured_percent": -0.6, "vCPU_hours": 0.017, "longest_run": "Our DFT code, r²SCAN+rVV10 relaxation (2 atoms, 9×9×9 k-mesh, 5 steps): 5 s on 4 vCPUs (AMD EPYC)"}, {"method": "SCAN", "program": "VASP 6.6.1", "values": {"volume": 14.59, "a": 4.887}, "minus_measured": {"volume": -0.06, "a": -0.007}, "volume_above_measured_percent": -0.4}], "hybrid functionals": [{"method": "B3LYP", "program": "our DFT code", "values": {"volume": 14.93, "a": 4.925}, "minus_measured": {"volume": 0.28, "a": 0.031}, "volume_above_measured_percent": 1.9, "vCPU_hours": 0.15, "longest_run": "Our DFT code, B3LYP relaxation (2 atoms, 7×7×7 k-mesh, 4 steps): 24 s on 16 vCPUs (AMD EPYC)"}, {"method": "HSE06", "program": "our DFT code", "values": {"volume": 14.55, "a": 4.882}, "minus_measured": {"volume": -0.1, "a": -0.012}, "volume_above_measured_percent": -0.7, "vCPU_hours": 0.16, "longest_run": "Our DFT code, HSE06 relaxation (2 atoms, 7×7×7 k-mesh, 4 steps): 30 s on 16 vCPUs (AMD EPYC)"}, {"method": "HSE06", "program": "VASP 6.6.1", "values": {"volume": 14.56, "a": 4.884}, "minus_measured": {"volume": -0.09, "a": -0.01}, "volume_above_measured_percent": -0.6}, {"method": "HSE06+D3", "program": "our DFT code", "values": {"volume": 14.11, "a": 4.833}, "minus_measured": {"volume": -0.54, "a": -0.061}, "volume_above_measured_percent": -3.7, "vCPU_hours": 0.088, "longest_run": "Our DFT code, HSE06+D3 relaxation (2 atoms, 7×7×7 k-mesh, 5 steps): 13 s on 16 vCPUs (AMD EPYC)"}, {"method": "HSEsol", "program": "our DFT code", "values": {"volume": 14.26, "a": 4.85}, "minus_measured": {"volume": -0.39, "a": -0.044}, "volume_above_measured_percent": -2.7, "vCPU_hours": 0.19, "longest_run": "Our DFT code, HSEsol relaxation (2 atoms, 7×7×7 k-mesh, 5 steps): 37 s on 16 vCPUs (Intel Xeon)"}, {"method": "PBE0", "program": "our DFT code", "values": {"volume": 14.55, "a": 4.883}, "minus_measured": {"volume": -0.1, "a": -0.011}, "volume_above_measured_percent": -0.7, "vCPU_hours": 0.16, "longest_run": "Our DFT code, PBE0 relaxation (2 atoms, 7×7×7 k-mesh, 4 steps): 29 s on 16 vCPUs (AMD EPYC)"}, {"method": "r²SCAN0", "program": "our DFT code", "values": {"volume": 14.55, "a": 4.882}, "minus_measured": {"volume": -0.1, "a": -0.012}, "volume_above_measured_percent": -0.7, "vCPU_hours": 0.091, "longest_run": "Our DFT code, r²SCAN0 relaxation (2 atoms, 7×7×7 k-mesh, 4 steps): 14 s on 16 vCPUs (AMD EPYC)"}, {"method": "r²SCANh", "program": "our DFT code", "values": {"volume": 14.62, "a": 4.89}, "minus_measured": {"volume": -0.03, "a": -0.004}, "volume_above_measured_percent": -0.2, "vCPU_hours": 0.13, "longest_run": "Our DFT code, r²SCANh relaxation (2 atoms, 7×7×7 k-mesh, 4 steps): 22 s on 16 vCPUs (AMD EPYC)"}]}, "without_a_value": [{"methods": ["AM05 in VASP"], "why": "Our set-up doesn't run it."}, {"methods": ["optB88-vdW in VASP"], "why": "Our set-up doesn't run it."}, {"methods": ["rVV10 in VASP"], "why": "It gave no result. The electrons did not reach self-consistency."}, {"methods": ["r²SCAN-L in VASP"], "why": "Our set-up doesn't run it."}, {"methods": ["OFR2 in VASP"], "why": "Our set-up doesn't run it."}]}